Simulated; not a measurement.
{"formula": "CsAu", "space_group": "Pm-3m", "property": "cell", "units": {"volume": "Å³ per atom", "a": "Å"}, "notes": ["The measured volume is a single paper's, mostly at room temperature, and other papers' can differ from it by 1 or 2%.", "A calculated cell leaves out zero-point and thermal expansion, unless its method names them.", "The starting structure is a measured one from the Crystallography Open Database, with 2 atoms in the primitive cell.", "A method without structure_from relaxed the crystal itself. Its time sums all of its runs on this crystal, with any search of magnetic orders. A method with structure_from starts from that ground state, whose runs its time leaves out, and so does one with relaxed_again_from, which then relaxes the crystal by its own method. Runs on elements and free atoms, which many crystals share, are mostly left out too. Machines differ, so like runs' times can differ severalfold. K-points are counted before symmetry."], "measured": [{"quantity": "volume", "value": 38.6, "conditions": "at 293 K", "source": "Zachwieja, Zeitschrift für anorganische und allgemeine Chemie 619, 1095, 1993; COD 1517937"}, {"quantity": "a", "value": 4.258, "conditions": "at 293 K", "source": "Zachwieja, Zeitschrift für anorganische und allgemeine Chemie 619, 1095, 1993; COD 1517937"}], "calculated": {"the local density approximation": [{"method": "LDA", "program": "our DFT code", "values": {"volume": 33.13, "a": 4.046}, "minus_measured": {"volume": -5.47, "a": -0.212}, "volume_above_measured_percent": -14.2, "vCPU_hours": 0.011, "longest_run": "Our DFT code, LDA relaxation (2 atoms, 256 k-points, 8 steps): 4 s on 4 vCPUs (AMD EPYC)"}], "GGAs": [{"method": "AM05", "program": "VASP 6.6.1", "values": {"volume": 38.98, "a": 4.272}, "minus_measured": {"volume": 0.38, "a": 0.014}, "volume_above_measured_percent": 1.0}, {"method": "BLYP", "program": "our DFT code", "values": {"volume": 47.35, "a": 4.558}, "minus_measured": {"volume": 8.75, "a": 0.3}, "volume_above_measured_percent": 22.7, "vCPU_hours": 0.017, "longest_run": "Our DFT code, BLYP relaxation (2 atoms, 108 k-points, 9 steps): 5 s on 4 vCPUs (AMD EPYC)"}, {"method": "PBE", "program": "VASP 6.6.1", "values": {"volume": 41.82, "a": 4.373}, "minus_measured": {"volume": 3.22, "a": 0.115}, "volume_above_measured_percent": 8.3}, {"method": "PBE", "program": "our DFT code", "values": {"volume": 41.79, "a": 4.372}, "minus_measured": {"volume": 3.19, "a": 0.114}, "volume_above_measured_percent": 8.3, "vCPU_hours": 0.012, "longest_run": "Our DFT code, PBE relaxation (2 atoms, 108 k-points, 8 steps): 3 s on 4 vCPUs (AMD EPYC)"}, {"method": "PBEsol", "program": "our DFT code", "values": {"volume": 36.03, "a": 4.161}, "minus_measured": {"volume": -2.57, "a": -0.097}, "volume_above_measured_percent": -6.7, "vCPU_hours": 0.0089, "longest_run": "Our DFT code, PBEsol relaxation (2 atoms, 108 k-points, 6 steps): 3 s on 4 vCPUs (AMD EPYC)"}, {"method": "PBEsol", "program": "VASP 6.6.1", "values": {"volume": 36.09, "a": 4.164}, "minus_measured": {"volume": -2.51, "a": -0.094}, "volume_above_measured_percent": -6.5}, {"method": "revPBE", "program": "our DFT code", "values": {"volume": 47.31, "a": 4.557}, "minus_measured": {"volume": 8.71, "a": 0.299}, "volume_above_measured_percent": 22.6, "vCPU_hours": 0.02, "longest_run": "Our DFT code, revPBE single point (2 atoms, 108 k-points, spin-polarised): 6 s on 4 vCPUs (Intel Xeon)"}, {"method": "RPBE", "program": "our DFT code", "values": {"volume": 49.23, "a": 4.618}, "minus_measured": {"volume": 10.63, "a": 0.36}, "volume_above_measured_percent": 27.5, "vCPU_hours": 0.02, "longest_run": "Our DFT code, RPBE single point (2 atoms, 108 k-points, spin-polarised): 5 s on 4 vCPUs (Intel Xeon)"}], "GGAs with dispersion forces": [{"method": "BEEF-vdW", "program": "VASP 6.6.1", "values": {"volume": 45.31, "a": 4.492}, "minus_measured": {"volume": 6.71, "a": 0.234}, "volume_above_measured_percent": 17.4}, {"method": "optB86b-vdW", "program": "VASP 6.6.1", "values": {"volume": 37.56, "a": 4.219}, "minus_measured": {"volume": -1.04, "a": -0.039}, "volume_above_measured_percent": -2.7}, {"method": "optB88-vdW", "program": "VASP 6.6.1", "values": {"volume": 38.53, "a": 4.256}, "minus_measured": {"volume": -0.07, "a": -0.002}, "volume_above_measured_percent": -0.2}, {"method": "PBE+D3", "program": "our DFT code", "values": {"volume": 38.11, "a": 4.24}, "minus_measured": {"volume": -0.49, "a": -0.018}, "volume_above_measured_percent": -1.3, "vCPU_hours": 0.01, "longest_run": "Our DFT code, PBE+D3 relaxation (2 atoms, 500 k-points, 4 steps): 3 s on 4 vCPUs (AMD EPYC)"}, {"method": "rev-vdW-DF2", "program": "VASP 6.6.1", "values": {"volume": 38.12, "a": 4.24}, "minus_measured": {"volume": -0.48, "a": -0.018}, "volume_above_measured_percent": -1.2}, {"method": "revPBE+D3", "program": "our DFT code", "values": {"volume": 39.28, "a": 4.283}, "minus_measured": {"volume": 0.68, "a": 0.025}, "volume_above_measured_percent": 1.8, "vCPU_hours": 0.01, "longest_run": "Our DFT code, revPBE+D3 relaxation (2 atoms, 500 k-points, 4 steps): 3 s on 4 vCPUs (AMD EPYC)"}, {"method": "rVV10", "program": "VASP 6.6.1", "values": {"volume": 38.21, "a": 4.244}, "minus_measured": {"volume": -0.39, "a": -0.014}, "volume_above_measured_percent": -1.0}, {"method": "vdW-DF-cx", "program": "VASP 6.6.1", "values": {"volume": 36.56, "a": 4.182}, "minus_measured": {"volume": -2.04, "a": -0.076}, "volume_above_measured_percent": -5.3}, {"method": "vdW-DF2", "program": "VASP 6.6.1", "values": {"volume": 44.11, "a": 4.452}, "minus_measured": {"volume": 5.51, "a": 0.194}, "volume_above_measured_percent": 14.3}, {"method": "vdW-DF3-opt2", "program": "VASP 6.6.1", "values": {"volume": 37.43, "a": 4.214}, "minus_measured": {"volume": -1.17, "a": -0.044}, "volume_above_measured_percent": -3.0}], "meta-GGAs": [{"method": "LAK", "program": "VASP 6.6.1", "values": {"volume": 42.12, "a": 4.384}, "minus_measured": {"volume": 3.52, "a": 0.126}, "volume_above_measured_percent": 9.1}, {"method": "MS2", "program": "VASP 6.6.1", "values": {"volume": 38.49, "a": 4.254}, "minus_measured": {"volume": -0.11, "a": -0.004}, "volume_above_measured_percent": -0.3}, {"method": "revTPSS", "program": "VASP 6.6.1", "values": {"volume": 38.02, "a": 4.237}, "minus_measured": {"volume": -0.58, "a": -0.021}, "volume_above_measured_percent": -1.5}, {"method": "r²SCAN", "program": "our DFT code", "values": {"volume": 39.05, "a": 4.274}, "minus_measured": {"volume": 0.45, "a": 0.016}, "volume_above_measured_percent": 1.2, "vCPU_hours": 0.026, "longest_run": "Our DFT code, r²SCAN relaxation (2 atoms, 500 k-points, 4 steps): 9 s on 4 vCPUs (Intel Xeon)"}, {"method": "r²SCAN", "program": "VASP 6.6.1", "values": {"volume": 39.03, "a": 4.274}, "minus_measured": {"volume": 0.43, "a": 0.016}, "volume_above_measured_percent": 1.1}, {"method": "r²SCAN", "program": "ABINIT 10.8.3", "values": {"volume": 39.32, "a": 4.284}, "minus_measured": {"volume": 0.72, "a": 0.026}, "volume_above_measured_percent": 1.9}, {"method": "r²SCAN+D3", "program": "our DFT code", "values": {"volume": 37.51, "a": 4.218}, "minus_measured": {"volume": -1.09, "a": -0.04}, "volume_above_measured_percent": -2.8, "vCPU_hours": 0.02, "longest_run": "Our DFT code, r²SCAN+D3 single point with band energies (2 atoms, 128 k-points, bands at 50 k-points): 5 s on 4 vCPUs (Intel Xeon)"}, {"method": "r²SCAN+D4", "program": "our DFT code", "values": {"volume": 38.19, "a": 4.243}, "minus_measured": {"volume": -0.41, "a": -0.015}, "volume_above_measured_percent": -1.1, "vCPU_hours": 0.016, "longest_run": "Our DFT code, r²SCAN+D4 relaxation (2 atoms, 500 k-points, 4 steps): 4 s on 4 vCPUs (AMD EPYC)"}, {"method": "r²SCAN+rVV10", "program": "our DFT code", "values": {"volume": 36.77, "a": 4.19}, "minus_measured": {"volume": -1.83, "a": -0.068}, "volume_above_measured_percent": -4.7, "vCPU_hours": 0.043, "longest_run": "Our DFT code, r²SCAN+rVV10 single point (2 atoms, 108 k-points, spin-polarised): 18 s on 4 vCPUs (Intel Xeon)"}, {"method": "r²SCAN-L", "program": "VASP 6.6.1", "values": {"volume": 39.6, "a": 4.294}, "minus_measured": {"volume": 1.0, "a": 0.036}, "volume_above_measured_percent": 2.6}, {"method": "SCAN", "program": "VASP 6.6.1", "values": {"volume": 38.52, "a": 4.255}, "minus_measured": {"volume": -0.08, "a": -0.003}, "volume_above_measured_percent": -0.2}], "hybrid functionals": [{"method": "B3LYP", "program": "our DFT code", "values": {"volume": 46.24, "a": 4.522}, "minus_measured": {"volume": 7.64, "a": 0.264}, "volume_above_measured_percent": 19.8, "vCPU_hours": 0.17, "longest_run": "Our DFT code, B3LYP relaxation (2 atoms, 54 k-points, 5 steps): 26 s on 16 vCPUs (AMD EPYC)"}, {"method": "HSE06", "program": "our DFT code", "values": {"volume": 42.04, "a": 4.381}, "minus_measured": {"volume": 3.44, "a": 0.123}, "volume_above_measured_percent": 8.9, "vCPU_hours": 0.13, "longest_run": "Our DFT code, HSE06 relaxation (2 atoms, 54 k-points, 5 steps): 12 s on 16 vCPUs (AMD EPYC)"}, {"method": "HSE06", "program": "VASP 6.6.1", "values": {"volume": 42.07, "a": 4.382}, "minus_measured": {"volume": 3.47, "a": 0.124}, "volume_above_measured_percent": 9.0}, {"method": "HSE06+D3", "program": "our DFT code", "values": {"volume": 36.22, "a": 4.169}, "minus_measured": {"volume": -2.38, "a": -0.089}, "volume_above_measured_percent": -6.2, "vCPU_hours": 0.14, "longest_run": "Our DFT code, r²SCAN+rVV10 single point (2 atoms, 108 k-points, spin-polarised): 18 s on 4 vCPUs (Intel Xeon)"}, {"method": "HSEsol", "program": "our DFT code", "values": {"volume": 37.65, "a": 4.223}, "minus_measured": {"volume": -0.95, "a": -0.035}, "volume_above_measured_percent": -2.5, "vCPU_hours": 0.2, "longest_run": "Our DFT code, HSEsol relaxation (2 atoms, 54 k-points, 4 steps): 33 s on 16 vCPUs (AMD EPYC)"}, {"method": "PBE0", "program": "our DFT code", "values": {"volume": 41.8, "a": 4.373}, "minus_measured": {"volume": 3.2, "a": 0.115}, "volume_above_measured_percent": 8.3, "vCPU_hours": 0.1, "longest_run": "Our DFT code, PBE0 relaxation (2 atoms, 54 k-points, 5 steps): 12 s on 16 vCPUs (AMD EPYC)"}, {"method": "r²SCAN0", "program": "our DFT code", "values": {"volume": 39.94, "a": 4.307}, "minus_measured": {"volume": 1.34, "a": 0.049}, "volume_above_measured_percent": 3.5, "vCPU_hours": 0.26, "longest_run": "Our DFT code, r²SCAN0 relaxation (2 atoms, 54 k-points, 4 steps): 46 s on 16 vCPUs (AMD EPYC)"}, {"method": "r²SCANh", "program": "our DFT code", "values": {"volume": 39.46, "a": 4.289}, "minus_measured": {"volume": 0.86, "a": 0.031}, "volume_above_measured_percent": 2.2, "vCPU_hours": 0.11, "longest_run": "Our DFT code, r²SCAN relaxation (2 atoms, 500 k-points, 4 steps): 9 s on 4 vCPUs (Intel Xeon)"}]}, "without_a_value": [{"methods": ["OFR2 in VASP"], "why": "Our set-up doesn't run it."}]}